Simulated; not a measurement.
{"formula": "OsB2", "space_group": "Pmmn", "property": "sound and Debye temperature", "units": {"Debye temperature": "K"}, "notes": ["The starting structure is a measured one from the Crystallography Open Database, with 6 atoms in the primitive cell.", "A method without structure_from relaxed the crystal itself. Its time sums all of its runs on this crystal, with any search of magnetic orders. A method with structure_from starts from that ground state, whose runs its time leaves out, and so does one with relaxed_again_from, which then relaxes the crystal by its own method. Runs on elements and free atoms, which many crystals share, are mostly left out too. Machines differ, so like runs' times can differ severalfold. K-points are counted before symmetry."], "notes_on_several_methods": [{"methods": ["B3LYP, from the polycrystal's moduli", "PBE0, from the polycrystal's moduli", "r²SCAN0, from the polycrystal's moduli", "r²SCANh, from the polycrystal's moduli"], "note": "With unscreened exchange a metal's shear constants may be further off."}, {"methods": "all", "note": "Those differ slightly, which adds to the error of any difference between the runs, and can by itself fail a check."}], "measured": [{"quantity": "Debye temperature", "value": 539, "conditions": "from the low-temperature heat capacity, on a single crystal", "source": "Singh et al., arXiv:1006.5651, 2010"}], "calculated": {"hybrid functionals": [{"method": "B3LYP, from the polycrystal's moduli", "program": "dft", "structure_from": "B3LYP", "calculation": "small strains in a hybrid", "notes": ["The DFT code strained the relaxed crystal in B3LYP. Its stresses are corrected for a coarse k-mesh by runs of r²SCAN."], "values": {"Debye temperature": 580}, "minus_measured": {"Debye temperature": 41}, "vCPU_hours": 6.0, "longest_run": "r²SCAN relaxation in a fixed cell for the elastic constants (6 atoms, 5,865 k-points, 7 steps): 2.4 min on 16 vCPUs (Intel Xeon)", "notes_on_the_results": {"notes": ["With 350 k-points on the coarse mesh in place of 250, the bulk and shear moduli are 307 and 169 GPa, and single strains' stiffnesses move by up to 4%."]}}, {"method": "HSE06+D3, from the polycrystal's moduli", "program": "dft", "structure_from": "HSE06+D3", "calculation": "small strains in HSE06", "notes": ["The DFT code strained the relaxed crystal in HSE06+D3. Its stresses are corrected for a coarse k-mesh by runs of r²SCAN+rVV10."], "values": {"Debye temperature": 624}, "minus_measured": {"Debye temperature": 85}, "vCPU_hours": 7.4, "longest_run": "HSE06+D3 relaxation in a fixed cell for the elastic constants (6 atoms, 250 k-points, 5 steps): 3.7 min on 16 vCPUs (AMD EPYC)", "notes_on_the_results": {"notes": ["With 378 k-points on the coarse mesh in place of 250, the bulk and shear moduli are 358 and 202 GPa, and single strains' stiffnesses move by up to 1%."]}}, {"method": "HSE06, from the polycrystal's moduli", "program": "dft", "structure_from": "HSE06", "calculation": "small strains in HSE06", "notes": ["The DFT code strained the relaxed crystal in HSE06. Its stresses are corrected for a coarse k-mesh by runs of r²SCAN."], "values": {"Debye temperature": 603}, "minus_measured": {"Debye temperature": 64}, "vCPU_hours": 5.0, "longest_run": "r²SCAN relaxation in a fixed cell for the elastic constants (6 atoms, 6,120 k-points, 5 steps): 82 s on 16 vCPUs (Intel Xeon)", "notes_on_the_results": {"notes": ["With 350 k-points on the coarse mesh in place of 250, the bulk and shear moduli are 339 and 186 GPa, and single strains' stiffnesses move by up to 2%."]}}, {"method": "HSEsol, from the polycrystal's moduli", "program": "dft", "structure_from": "HSEsol", "calculation": "small strains in a hybrid", "notes": ["The DFT code strained the relaxed crystal in HSEsol. Its stresses are corrected for a coarse k-mesh by runs of r²SCAN."], "values": {"Debye temperature": 605}, "minus_measured": {"Debye temperature": 66}, "vCPU_hours": 5.2, "longest_run": "HSEsol relaxation in a fixed cell for the elastic constants (6 atoms, 250 k-points, 3 steps): 3.0 min on 16 vCPUs (AMD EPYC)", "notes_on_the_results": {"notes": ["With 350 k-points on the coarse mesh in place of 250, the bulk and shear moduli are 350 and 188 GPa, and single strains' stiffnesses move by up to 2%."]}}, {"method": "PBE0, from the polycrystal's moduli", "program": "dft", "structure_from": "PBE0", "calculation": "small strains in a hybrid", "notes": ["The DFT code strained the relaxed crystal in PBE0. Its stresses are corrected for a coarse k-mesh by runs of r²SCAN."], "values": {"Debye temperature": 598}, "minus_measured": {"Debye temperature": 59}, "vCPU_hours": 5.2, "longest_run": "PBE0 relaxation in a fixed cell for the elastic constants (6 atoms, 250 k-points, 6 steps): 1.7 min on 16 vCPUs (AMD EPYC)", "notes_on_the_results": {"notes": ["With 350 k-points on the coarse mesh in place of 250, the bulk and shear moduli are 340 and 180 GPa, and single strains' stiffnesses move by up to 5%."]}}, {"method": "r²SCAN0, from the polycrystal's moduli", "program": "dft", "structure_from": "r²SCAN0", "calculation": "small strains in a hybrid", "notes": ["The DFT code strained the relaxed crystal in r²SCAN0. Its stresses are corrected for a coarse k-mesh by runs of r²SCAN."], "values": {"Debye temperature": 607}, "minus_measured": {"Debye temperature": 68}, "vCPU_hours": 7.9, "longest_run": "r²SCAN0 relaxation in a fixed cell for the elastic constants (6 atoms, 250 k-points, 5 steps): 4.6 min on 16 vCPUs (Intel Xeon)", "notes_on_the_results": {"notes": ["With 350 k-points on the coarse mesh in place of 250, the bulk and shear moduli are 347 and 187 GPa, and single strains' stiffnesses move by up to 5%."]}}, {"method": "r²SCANh, from the polycrystal's moduli", "program": "dft", "structure_from": "r²SCANh", "calculation": "small strains in a hybrid", "notes": ["The DFT code strained the relaxed crystal in r²SCANh. Its stresses are corrected for a coarse k-mesh by runs of r²SCAN."], "values": {"Debye temperature": 600}, "minus_measured": {"Debye temperature": 61}, "vCPU_hours": 6.2, "longest_run": "r²SCANh relaxation in a fixed cell for the elastic constants (6 atoms, 250 k-points, 4 steps): 3.9 min on 16 vCPUs (AMD EPYC)", "notes_on_the_results": {"notes": ["With 350 k-points on the coarse mesh in place of 250, the bulk and shear moduli are 333 and 184 GPa, and single strains' stiffnesses move by up to 2%."]}}]}}